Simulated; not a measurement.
{"formula": "FePt", "space_group": "P4/mmm", "property": "stiffness", "units": {"bulk modulus": "GPa", "isotropic shear modulus": "GPa", "isotropic Young's modulus": "GPa", "elastic constant C₃₃": "GPa"}, "notes": ["Crystals usually soften as they warm, so a modulus that is measured at room temperature tends to lie below the true one at 0 K.", "The starting structure is a measured one from the Crystallography Open Database, with 2 atoms in the primitive cell.", "Each ground state has the lowest of a few collinear magnetic orders, which needn't be the real crystal's.", "A method without structure_from relaxed the crystal itself. Its time sums all of its runs on this crystal, with any search of magnetic orders. A method with structure_from starts from that ground state, whose runs its time leaves out, and so does one with relaxed_again_from, which then relaxes the crystal by its own method. Runs on elements and free atoms, which many crystals share, are mostly left out too. Machines differ, so like runs' times can differ severalfold. K-points are counted before symmetry."], "caution": "Some of these results are doubtful; see the notes after them.", "measured": [{"quantity": "bulk modulus", "value": 208.1, "conditions": "at 293 K, by electromagnetic acoustic resonance, on a polycrystal", "source": "Nakamura et al., Journal of Applied Physics, 2013"}, {"quantity": "isotropic shear modulus", "value": 90.5, "conditions": "at 293 K, by electromagnetic acoustic resonance, on a polycrystal", "source": "Nakamura et al., Journal of Applied Physics, 2013", "remark": "In a magnet, the spins and their domains can soften a measured modulus."}, {"quantity": "isotropic Young's modulus", "value": 237.2, "conditions": "at 293 K, by electromagnetic acoustic resonance, on a polycrystal", "source": "Nakamura et al., Journal of Applied Physics, 2013", "remark": "In a magnet, the spins and their domains can soften a measured modulus."}, {"quantity": "isotropic Poisson's ratio", "value": 0.31, "conditions": "at 293 K, by electromagnetic acoustic resonance, on a polycrystal", "source": "Nakamura et al., Journal of Applied Physics, 2013"}, {"quantity": "elastic constant C₃₃", "value": 309, "conditions": "by picosecond ultrasonics, on epitaxial films", "source": "Nakamura et al., Applied Physics Letters, 2011", "remark": "In a magnet, the spins and their domains can soften a measured modulus."}], "calculated": {"hybrid functionals": [{"method": "HSE06", "program": "dft", "structure_from": "HSE06", "calculation": "small strains in HSE06", "magnetic_order_of_its_ground_state": "antiferromagnetic, undecided", "values": {"bulk modulus": 181, "isotropic shear modulus": 89.0, "isotropic Young's modulus": 229, "isotropic Poisson's ratio": 0.289, "elastic constant C₃₃": 283}, "minus_measured": {"bulk modulus": -27, "isotropic shear modulus": -1.5, "isotropic Young's modulus": -8, "isotropic Poisson's ratio": -0.021, "elastic constant C₃₃": -26}, "vCPU_hours": 11, "longest_run": "HSE06 single point for the elastic constants (4 atoms, 845 k-points, spin-polarised): 9.3 min on 16 vCPUs (AMD EPYC)", "notes_on_the_results": {"notes": ["The DFT code strained the relaxed crystal in HSE06. Its largest moment is 3.53 μB. Its stresses are corrected for a coarse k-mesh by runs of r²SCAN.", "With 845 k-points on the coarse mesh in place of 432, the bulk and shear moduli are 179 and 88.0 GPa, and single strains' stiffnesses move by up to 4%."]}}, {"method": "r²SCAN0", "program": "dft", "structure_from": "r²SCAN0", "calculation": "small strains in a hybrid", "magnetic_order_of_its_ground_state": "antiferromagnetic, undecided", "notes": ["With unscreened exchange a metal's shear constants may be further off."], "values": {"bulk modulus": 184, "isotropic shear modulus": 82.5, "isotropic Young's modulus": 215, "isotropic Poisson's ratio": 0.305, "elastic constant C₃₃": 296}, "minus_measured": {"bulk modulus": -24, "isotropic shear modulus": -8.0, "isotropic Young's modulus": -22, "isotropic Poisson's ratio": -0.005, "elastic constant C₃₃": -13}, "vCPU_hours": 24, "longest_run": "r²SCAN0 single point for the elastic constants (4 atoms, 845 k-points, spin-polarised): 16 min on 16 vCPUs (Intel Xeon)", "notes_on_the_results": {"notes": ["The DFT code strained the relaxed crystal in r²SCAN0. Its largest moment is 3.59 μB. Its stresses are corrected for a coarse k-mesh by runs of r²SCAN.", "With 845 k-points on the coarse mesh in place of 432, the bulk and shear moduli are 147 and 83.0 GPa, and single strains' stiffnesses move by up to 22%."]}}]}, "without_a_value": [{"methods": ["small strains in a hybrid, on PBE0"], "why": "It ran, and gave no value of this that we count. Its report says: There are no reliable elastic constants in PBE0. A strained cell lies 1.3 meV per atom lower than it would if its stress were linear in the strain, so the stresses give no reliable elastic constants. That can happen where a strain lets an open shell's orbitals or spins settle into another state, or where the crystal is near an instability."}, {"methods": ["small strains in a hybrid, on B3LYP"], "why": "It ran, and gave no value of this that we count. Its report says: There are no reliable elastic constants in B3LYP. A strained cell lies 1.2 meV per atom lower than it would if its stress were linear in the strain, so the stresses give no reliable elastic constants. That can happen where a strain lets an open shell's orbitals or spins settle into another state, or where the crystal is near an instability."}, {"methods": ["small strains in a hybrid, on r²SCANh"], "why": "It ran, and gave no value of this that we count. Its report says: There are no reliable elastic constants in r²SCANh. A strained cell lies 2.3 meV per atom higher than it would if its stress were linear in the strain, so the stresses give no reliable elastic constants. That can happen where a strain lets an open shell's orbitals or spins settle into another state, or where the crystal is near an instability."}], "notes_on_the_results": {"notes_on_several_methods": [{"methods": "all", "note": "r²SCAN has next to no gap there, so that correction is rough."}]}}